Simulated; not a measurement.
{"formula": "SrCl2", "space_group": "Fm-3m", "property": "heat capacity and entropy", "units": {"heat capacity": "J/(K·mol of atoms)", "standard entropy": "J/(K·mol of atoms)"}, "notes": ["A measured heat capacity is at constant pressure, and so tends to lie above one at constant volume. It also includes any share of the spins and of the conduction electrons.", "A measured entropy includes any share of the spins and of the conduction electrons, and what expansion adds, which a value at a fixed volume leaves out.", "The starting structure is a measured one from the Crystallography Open Database, with 3 atoms in the primitive cell.", "A method without structure_from relaxed the crystal itself. Its time sums all of its runs on this crystal, with any search of magnetic orders. A method with structure_from starts from that ground state, whose runs its time leaves out, and so does one with relaxed_again_from, which then relaxes the crystal by its own method. Runs on elements and free atoms, which many crystals share, are mostly left out too. Machines differ, so like runs' times can differ severalfold. K-points are counted before symmetry."], "measured": [{"quantity": "heat capacity", "value": 25.2, "conditions": "at 298.15 K, from a thermochemical table", "source": "quoted by the CRC Handbook of Chemistry and Physics, 2000"}, {"quantity": "standard entropy", "value": 38.3, "conditions": "at 298.15 K, from a thermochemical table", "source": "quoted by the CRC Handbook of Chemistry and Physics, 2000"}], "calculated": {"learned potentials": [{"method": "PET-MAD, quasi-harmonic to first order, at constant pressure, on a structure that the potential relaxed and DFT didn't, at 300 K", "program": "the learned potential PET-MAD", "relaxed_again_from": "r²SCAN+rVV10", "calculation": "quasi-harmonic phonons in a learned potential", "values": {"heat capacity": 25.0}, "minus_measured": {"heat capacity": -0.2}, "vCPU_hours": 0.063, "longest_run": "The learned potential PET-MAD, relaxation, and quasi-harmonic phonons in supercells (3-atom unit cell): 40 s on 4 vCPUs (AMD EPYC)"}, {"method": "PET-OMAD, quasi-harmonic to first order, at constant pressure, on a structure that the potential relaxed and DFT didn't, at 300 K", "program": "the learned potential PET-OMAD", "relaxed_again_from": "r²SCAN+rVV10", "calculation": "quasi-harmonic phonons in a learned potential", "values": {"heat capacity": 25.1}, "minus_measured": {"heat capacity": -0.1}, "vCPU_hours": 0.049, "longest_run": "The learned potential PET-OMAD, relaxation, and quasi-harmonic phonons in supercells (3-atom unit cell): 32 s on 4 vCPUs (AMD EPYC)"}, {"method": "PET-OMat, quasi-harmonic to first order, at constant pressure, on a structure that the potential relaxed and DFT didn't, at 300 K", "program": "the learned potential PET-OMat", "relaxed_again_from": "r²SCAN+rVV10", "calculation": "quasi-harmonic phonons in a learned potential", "values": {"heat capacity": 25.2}, "minus_measured": {"heat capacity": 0.0}, "vCPU_hours": 0.046, "longest_run": "The learned potential PET-OMat, relaxation, and quasi-harmonic phonons in supercells (3-atom unit cell): 33 s on 4 vCPUs (AMD EPYC)"}], "GGAs": [{"method": "PBEsol, quasi-harmonic to first order, at constant pressure, with the electrons' part, if any, at 300 K, on the crystal relaxed again in that", "program": "The DFT code; the learned potential PET-OMAD; the learned potential PET-MAD; the learned potential PET-OMat", "relaxed_again_from": "r²SCAN+rVV10", "calculation": "quasi-harmonic phonons", "notes": ["Learned potentials only chose its wavevectors and screened its stability."], "values": {"heat capacity": 25.0}, "minus_measured": {"heat capacity": -0.2}, "vCPU_hours": 0.31, "longest_run": "PBEsol single point (12 atoms, 40 k-points): 24 s on 4 vCPUs (Intel Xeon)"}], "meta-GGAs": [{"method": "r²SCAN+rVV10, quasi-harmonic to first order, at constant pressure, with the electrons' part, if any, at 300 K", "program": "The DFT code; the learned potential PET-OMAD; the learned potential PET-MAD; the learned potential PET-OMat", "structure_from": "r²SCAN+rVV10", "calculation": "quasi-harmonic phonons", "notes": ["Learned potentials only chose its wavevectors and screened its stability."], "values": {"heat capacity": 24.8}, "minus_measured": {"heat capacity": -0.4}, "vCPU_hours": 3.3, "longest_run": "r²SCAN+rVV10 single point (12 atoms, 36 k-points): 5.7 min on 4 vCPUs (Intel Xeon)"}]}}